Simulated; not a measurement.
{"formula": "GdPd3", "space_group": "Pm-3m", "property": "formation and cohesive energy", "units": {"formation energy": "eV per atom", "cohesive energy": "eV per atom"}, "notes": ["A measured enthalpy of formation is usually for about 298 K, and from the elements in their standard states. It includes zero-point motion and the heat that the compound and its elements take up from 0 K, which a calculated formation energy leaves out.", "The measured volume is a single paper's, mostly at room temperature, and other papers' can differ from it by 1 or 2%.", "The starting structure is a measured one from the Crystallography Open Database, with 4 atoms in the primitive cell.", "Each ground state has the lowest of a few collinear magnetic orders, which needn't be the real crystal's.", "A method without structure_from relaxed the crystal itself. Its time sums all of its runs on this crystal, with any search of magnetic orders. A method with structure_from starts from that ground state, whose runs its time leaves out, and so does one with relaxed_again_from, which then relaxes the crystal by its own method. Runs on elements and free atoms, which many crystals share, are mostly left out too. Machines differ, so like runs' times can differ severalfold. K-points are counted before symmetry."], "measured": [{"quantity": "enthalpy of formation", "value": -0.826, "conditions": "give or take 0.028, by direct synthesis calorimetry, taken here to be of the form with space group Pm-3m", "source": "Guo and Kleppa, Journal of Alloys and Compounds, 1995"}, {"quantity": "cohesive energy", "value": 4.8, "conditions": "as an enthalpy, which we made from the first enthalpy of formation above and the elements' measured enthalpies of atomisation at 298 K", "source": "for the elements, Li, A Compendium of Geochemistry, 2000, Table I-2, mostly from the NBS tables of 1982", "remark": "Vibrations, and the free atoms' spin–orbit coupling, usually put such a value below the cohesive energy that is calculated without them, most of all with light or with heavy elements."}], "calculated": {"learned potentials": [{"method": "MACE-MPA-0 (a learned potential that was trained on PBE), at its own relaxed structure and not DFT's", "program": "UPET 0.3.1; MACE 0.3.16; ASE 3.30", "values": {"formation energy": -0.854}, "minus_measured": {"formation energy": -0.028}, "vCPU_hours": 0.24, "longest_run": "The learned potentials MACE-MPA-0, PET-MAD, PET-OMat and PET-OMATPES, relaxation in each (1 atom): 24 s on 4 vCPUs (AMD EPYC)", "time_is_shared_with": ["PET-OMATPES", "PET-OMat"]}, {"method": "PET-OMat (a learned potential that was trained on PBE), at its own relaxed structure and not DFT's", "program": "UPET 0.3.1; MACE 0.3.16; ASE 3.30", "values": {"formation energy": -0.83}, "minus_measured": {"formation energy": -0.004}, "vCPU_hours": 0.24, "longest_run": "The learned potentials MACE-MPA-0, PET-MAD, PET-OMat and PET-OMATPES, relaxation in each (1 atom): 24 s on 4 vCPUs (AMD EPYC)", "time_is_shared_with": ["PET-OMATPES", "MACE-MPA-0"]}, {"method": "PET-OMATPES (a learned potential that was trained on r²SCAN), at its own relaxed structure and not DFT's", "program": "UPET 0.3.1; MACE 0.3.16; ASE 3.30", "values": {"formation energy": -0.857}, "minus_measured": {"formation energy": -0.031}, "vCPU_hours": 0.24, "longest_run": "The learned potentials MACE-MPA-0, PET-MAD, PET-OMat and PET-OMATPES, relaxation in each (1 atom): 24 s on 4 vCPUs (AMD EPYC)", "time_is_shared_with": ["PET-OMat", "MACE-MPA-0"]}], "the local density approximation": [{"method": "LDA", "program": "our DFT code", "notes": ["Its formation energy is from hcp Gd (space group P6_3/mmc, antiferromagnetic in LDA, unlike the real metal) and fcc Pd (space group Fm-3m).", "Its PAW files were made for PBE, and in tests two programs' LDA formation energies typically differed by 0.01 eV per atom, and by 0.02 in oxides."], "values": {"formation energy": -0.871}, "minus_measured": {"formation energy": -0.045}, "volume_above_measured_percent": -3.6, "magnetic_order": "antiferromagnetic, undecided", "vCPU_hours": 0.13, "longest_run": "Our DFT code, LDA single point with band energies (8 atoms, 12×12×12 k-mesh, bands at 72 k-points, spin-polarised): 36 s on 4 vCPUs (AMD EPYC)"}], "GGAs": [{"method": "AM05", "program": "VASP 6.6.1", "values": {"formation energy": -0.837}, "minus_measured": {"formation energy": -0.011}, "volume_above_measured_percent": -0.7, "magnetic_order": "antiferromagnetic, undecided", "notes_on_the_results": {"notes": ["Its formation energy is from hcp Gd (space group P6_3/mmc, antiferromagnetic in AM05, unlike the real metal) and fcc Pd (space group Fm-3m)."]}}, {"method": "BLYP", "program": "our DFT code", "values": {"formation energy": -0.895}, "minus_measured": {"formation energy": -0.069}, "volume_above_measured_percent": 11.7, "magnetic_order": "antiferromagnetic, undecided", "vCPU_hours": 0.14, "longest_run": "Our DFT code, BLYP single point with band energies (8 atoms, 11×11×11 k-mesh, bands at 68 k-points, spin-polarised): 31 s on 4 vCPUs (AMD EPYC)", "notes_on_the_results": {"notes": ["Its formation energy is from hcp Gd (space group P6_3/mmc, antiferromagnetic in BLYP, unlike the real metal) and fcc Pd (space group Fm-3m, ferromagnetic in BLYP, unlike the real metal)."]}}, {"method": "PBE", "program": "VASP 6.6.1", "values": {"formation energy": -0.841}, "minus_measured": {"formation energy": -0.015}, "volume_above_measured_percent": 5.2, "magnetic_order": "antiferromagnetic, undecided", "notes_on_the_results": {"notes": ["Its formation energy is from hcp Gd (space group P6_3/mmc, antiferromagnetic in PBE, unlike the real metal) and fcc Pd (space group Fm-3m, ferromagnetic in PBE, unlike the real metal)."]}}, {"method": "PBE", "program": "our DFT code", "notes": ["Its formation energy is from hcp Gd (space group P6_3/mmc, antiferromagnetic in PBE, unlike the real metal) and fcc Pd (space group Fm-3m)."], "values": {"formation energy": -0.842}, "minus_measured": {"formation energy": -0.016}, "volume_above_measured_percent": 5.2, "magnetic_order": "antiferromagnetic, undecided", "vCPU_hours": 0.13, "longest_run": "Our DFT code, PBE single point (8 atoms, 12×12×12 k-mesh, spin-polarised): 34 s on 4 vCPUs (AMD EPYC)"}, {"method": "PBEsol", "program": "our DFT code", "notes": ["Its formation energy is from hcp Gd (space group P6_3/mmc, antiferromagnetic in PBEsol, unlike the real metal) and fcc Pd (space group Fm-3m)."], "values": {"formation energy": -0.847}, "minus_measured": {"formation energy": -0.021}, "volume_above_measured_percent": -0.5, "magnetic_order": "antiferromagnetic, undecided", "vCPU_hours": 0.14, "longest_run": "Our DFT code, PBEsol single point with band energies (8 atoms, 12×12×12 k-mesh, bands at 72 k-points, spin-polarised): 34 s on 4 vCPUs (AMD EPYC)"}, {"method": "PBEsol", "program": "VASP 6.6.1", "values": {"formation energy": -0.848}, "minus_measured": {"formation energy": -0.022}, "volume_above_measured_percent": -0.5, "magnetic_order": "antiferromagnetic, undecided", "notes_on_the_results": {"notes": ["Its formation energy is from hcp Gd (space group P6_3/mmc, antiferromagnetic in PBEsol, unlike the real metal) and fcc Pd (space group Fm-3m, ferromagnetic in PBEsol, unlike the real metal)."]}}, {"method": "revPBE", "program": "our DFT code", "values": {"formation energy": -0.831}, "minus_measured": {"formation energy": -0.005}, "volume_above_measured_percent": 7.5, "magnetic_order": "antiferromagnetic, undecided", "vCPU_hours": 0.14, "longest_run": "Our DFT code, revPBE single point (8 atoms, 11×11×11 k-mesh, spin-polarised): 31 s on 4 vCPUs (AMD EPYC)", "notes_on_the_results": {"notes": ["Its formation energy is from ferromagnetic hcp Gd (space group P6_3/mmc) and fcc Pd (space group Fm-3m, ferromagnetic in revPBE, unlike the real metal)."]}}, {"method": "RPBE", "program": "our DFT code", "values": {"formation energy": -0.827}, "minus_measured": {"formation energy": -0.001}, "volume_above_measured_percent": 8.5, "magnetic_order": "antiferromagnetic, undecided", "vCPU_hours": 0.14, "longest_run": "Our DFT code, RPBE single point with band energies (8 atoms, 11×11×11 k-mesh, bands at 68 k-points, spin-polarised): 32 s on 4 vCPUs (AMD EPYC)", "notes_on_the_results": {"notes": ["Its formation energy is from ferromagnetic hcp Gd (space group P6_3/mmc) and fcc Pd (space group Fm-3m, ferromagnetic in RPBE, unlike the real metal)."]}}], "GGAs with dispersion forces": [{"method": "BEEF-vdW", "program": "VASP 6.6.1", "values": {"formation energy": -0.857}, "minus_measured": {"formation energy": -0.031}, "volume_above_measured_percent": 8.2, "magnetic_order": "antiferromagnetic, undecided", "notes_on_the_results": {"notes": ["Its formation energy is from hcp Gd (space group P6_3/mmc, antiferromagnetic in BEEF-vdW, unlike the real metal) and fcc Pd (space group Fm-3m, ferromagnetic in BEEF-vdW, unlike the real metal)."]}}, {"method": "optB86b-vdW", "program": "VASP 6.6.1", "values": {"formation energy": -0.868}, "minus_measured": {"formation energy": -0.042}, "volume_above_measured_percent": 1.9, "magnetic_order": "antiferromagnetic, undecided", "notes_on_the_results": {"notes": ["Its formation energy is from hcp Gd (space group P6_3/mmc, antiferromagnetic in optB86b-vdW, unlike the real metal) and fcc Pd (space group Fm-3m, ferromagnetic in optB86b-vdW, unlike the real metal)."]}}, {"method": "optB88-vdW", "program": "VASP 6.6.1", "values": {"formation energy": -0.889}, "minus_measured": {"formation energy": -0.063}, "volume_above_measured_percent": 4.4, "magnetic_order": "antiferromagnetic, undecided", "notes_on_the_results": {"notes": ["Its formation energy is from hcp Gd (space group P6_3/mmc, antiferromagnetic in optB88-vdW, unlike the real metal) and fcc Pd (space group Fm-3m, ferromagnetic in optB88-vdW, unlike the real metal)."]}}, {"method": "PBE+D3", "program": "our DFT code", "values": {"formation energy": -0.866}, "minus_measured": {"formation energy": -0.04}, "volume_above_measured_percent": 0.4, "magnetic_order": "antiferromagnetic, undecided", "vCPU_hours": 0.13, "longest_run": "Our DFT code, PBE+D3 single point (8 atoms, 12×12×12 k-mesh, spin-polarised): 38 s on 4 vCPUs (AMD EPYC)", "notes_on_the_results": {"notes": ["Its formation energy is from hcp Gd (space group P6_3/mmc, antiferromagnetic in PBE+D3, unlike the real metal) and fcc Pd (space group Fm-3m)."]}}, {"method": "rev-vdW-DF2", "program": "VASP 6.6.1", "values": {"formation energy": -0.869}, "minus_measured": {"formation energy": -0.043}, "volume_above_measured_percent": 2.4, "magnetic_order": "antiferromagnetic, undecided", "notes_on_the_results": {"notes": ["Its formation energy is from hcp Gd (space group P6_3/mmc, antiferromagnetic in rev-vdW-DF2, unlike the real metal) and fcc Pd (space group Fm-3m, ferromagnetic in rev-vdW-DF2, unlike the real metal)."]}}, {"method": "revPBE+D3", "program": "our DFT code", "values": {"formation energy": -0.872}, "minus_measured": {"formation energy": -0.046}, "volume_above_measured_percent": -1.6, "magnetic_order": "antiferromagnetic, undecided", "vCPU_hours": 0.13, "longest_run": "Our DFT code, revPBE+D3 single point (8 atoms, 12×12×12 k-mesh, spin-polarised): 33 s on 4 vCPUs (AMD EPYC)", "notes_on_the_results": {"notes": ["Its formation energy is from hcp Gd (space group P6_3/mmc, antiferromagnetic in revPBE+D3, unlike the real metal) and fcc Pd (space group Fm-3m)."]}}, {"method": "rVV10", "program": "VASP 6.6.1", "values": {"formation energy": -0.858}, "minus_measured": {"formation energy": -0.032}, "volume_above_measured_percent": 7.3, "magnetic_order": "antiferromagnetic, undecided", "notes_on_the_results": {"notes": ["Its formation energy is from hcp Gd (space group P6_3/mmc, antiferromagnetic in rVV10, unlike the real metal) and fcc Pd (space group Fm-3m, ferromagnetic in rVV10, unlike the real metal)."]}}, {"method": "vdW-DF-cx", "program": "VASP 6.6.1", "values": {"formation energy": -0.863}, "minus_measured": {"formation energy": -0.037}, "volume_above_measured_percent": 0.2, "magnetic_order": "antiferromagnetic, undecided", "notes_on_the_results": {"notes": ["Its formation energy is from hcp Gd (space group P6_3/mmc, antiferromagnetic in vdW-DF-cx, unlike the real metal) and fcc Pd (space group Fm-3m)."]}}, {"method": "vdW-DF2", "program": "VASP 6.6.1", "values": {"formation energy": -0.892}, "minus_measured": {"formation energy": -0.066}, "volume_above_measured_percent": 16.0, "magnetic_order": "ferromagnetic, undecided", "notes_on_the_results": {"notes": ["Its formation energy is from hcp Gd (space group P6_3/mmc, antiferromagnetic in vdW-DF2, unlike the real metal) and fcc Pd (space group Fm-3m, ferromagnetic in vdW-DF2, unlike the real metal)."]}}, {"method": "vdW-DF3-opt2", "program": "VASP 6.6.1", "values": {"formation energy": -0.87}, "minus_measured": {"formation energy": -0.044}, "volume_above_measured_percent": 2.0, "magnetic_order": "antiferromagnetic, undecided", "notes_on_the_results": {"notes": ["Its formation energy is from hcp Gd (space group P6_3/mmc, antiferromagnetic in vdW-DF3-opt2, unlike the real metal) and fcc Pd (space group Fm-3m, ferromagnetic in vdW-DF3-opt2, unlike the real metal)."]}}, {"method": "BEEF-vdW, with its ensemble's spread", "program": "VASP 6.6.1", "relaxed_again_from": "r²SCAN", "magnetic_order_of_its_ground_state": "antiferromagnetic, undecided", "uncertainty_of_the_calculation": {"formation energy": 0.08}, "values": {"formation energy": -0.856}, "minus_measured": {"formation energy": -0.03}}], "meta-GGAs": [{"method": "LAK", "program": "VASP 6.6.1", "values": {"formation energy": -0.772}, "minus_measured": {"formation energy": 0.054}, "volume_above_measured_percent": 10.6, "magnetic_order": "ferromagnetic, undecided", "notes_on_the_results": {"notes": ["Its formation energy is from ferromagnetic hcp Gd (space group P6_3/mmc) and fcc Pd (space group Fm-3m, ferromagnetic in LAK, unlike the real metal)."]}}, {"method": "r²SCAN", "program": "our DFT code", "values": {"formation energy": -0.852, "cohesive energy": 4.93}, "minus_measured": {"formation energy": -0.026, "cohesive energy": 0.13}, "volume_above_measured_percent": 2.6, "magnetic_order": "antiferromagnetic, undecided", "vCPU_hours": 0.3, "longest_run": "Our DFT code, r²SCAN single point (8 atoms, 1,728 k-points, spin-polarised): 31 s on 16 vCPUs (Intel Xeon)", "notes_on_the_results": {"notes": ["Its formation energy is from ferromagnetic hcp Gd (space group P6_3/mmc) and fcc Pd (space group Fm-3m, ferromagnetic in r²SCAN, unlike the real metal; the moments lower it by about 10 meV per atom)."]}}, {"method": "r²SCAN", "program": "VASP 6.6.1", "values": {"formation energy": -0.854, "cohesive energy": 4.93}, "minus_measured": {"formation energy": -0.028, "cohesive energy": 0.13}, "volume_above_measured_percent": 2.6, "magnetic_order": "ferromagnetic, undecided", "notes_on_the_results": {"notes": ["Its formation energy is from ferromagnetic hcp Gd (space group P6_3/mmc) and fcc Pd (space group Fm-3m, ferromagnetic in r²SCAN, unlike the real metal; the moments lower it by about 10 meV per atom)."]}}, {"method": "r²SCAN", "program": "ABINIT 10.8.3", "values": {"formation energy": -0.839}, "minus_measured": {"formation energy": -0.013}, "volume_above_measured_percent": 3.5, "magnetic_order": "ferromagnetic, undecided", "notes_on_the_results": {"notes": ["Its formation energy is from ferromagnetic hcp Gd (space group P6_3/mmc) and fcc Pd (space group Fm-3m, ferromagnetic in r²SCAN, unlike the real metal; the moments lower it by about 10 meV per atom)."]}}, {"method": "r²SCAN+D3", "program": "our DFT code", "values": {"formation energy": -0.867}, "minus_measured": {"formation energy": -0.041}, "volume_above_measured_percent": 0.5, "magnetic_order": "antiferromagnetic, undecided", "vCPU_hours": 0.24, "longest_run": "Our DFT code, r²SCAN+D3 single point (8 atoms, 1,728 k-points, spin-polarised): 23 s on 16 vCPUs (Intel Xeon)", "notes_on_the_results": {"notes": ["Its formation energy is from ferromagnetic hcp Gd (space group P6_3/mmc) and fcc Pd (space group Fm-3m, ferromagnetic in r²SCAN+D3, unlike the real metal; the moments lower it by about 10 meV per atom)."]}}, {"method": "r²SCAN+D4", "program": "our DFT code", "values": {"formation energy": -0.855}, "minus_measured": {"formation energy": -0.029}, "volume_above_measured_percent": 1.7, "magnetic_order": "antiferromagnetic, undecided", "vCPU_hours": 0.41, "longest_run": "Our DFT code, r²SCAN+D4 single point with band energies (8 atoms, 1,728 k-points, bands at 163 k-points, spin-polarised): 52 s on 16 vCPUs (Intel Xeon)", "notes_on_the_results": {"notes": ["Its formation energy is from ferromagnetic hcp Gd (space group P6_3/mmc) and fcc Pd (space group Fm-3m, ferromagnetic in r²SCAN+D4, unlike the real metal; the moments lower it by about 10 meV per atom)."]}}, {"method": "r²SCAN+rVV10", "program": "our DFT code", "values": {"formation energy": -0.857, "cohesive energy": 5.26}, "minus_measured": {"formation energy": -0.031, "cohesive energy": 0.46}, "volume_above_measured_percent": 1.0, "magnetic_order": "antiferromagnetic, undecided", "vCPU_hours": 0.27, "longest_run": "Our DFT code, r²SCAN+rVV10 single point with band energies (8 atoms, 1,728 k-points, bands at 163 k-points, spin-polarised): 27 s on 16 vCPUs (Intel Xeon)", "notes_on_the_results": {"notes": ["Its formation energy is from ferromagnetic hcp Gd (space group P6_3/mmc) and fcc Pd (space group Fm-3m, ferromagnetic in r²SCAN+rVV10, unlike the real metal; the moments lower it by about 10 meV per atom)."]}}], "hybrid functionals": [{"method": "B3LYP", "program": "our DFT code", "values": {"formation energy": -1.043}, "minus_measured": {"formation energy": -0.217}, "volume_above_measured_percent": 8.7, "magnetic_order": "ferromagnetic, undecided", "vCPU_hours": 28, "longest_run": "Our DFT code, B3LYP relaxation (8 atoms, 250 k-points, spin-polarised, 6 steps): 36 min on 32 vCPUs (Intel Xeon)", "notes_on_the_results": {"notes": ["Its formation energy is from ferromagnetic hcp Gd (space group P6_3/mmc) and fcc Pd (space group Fm-3m, ferromagnetic in the lowest state that our search found in B3LYP, unlike the real metal)."]}}, {"method": "HSE06", "program": "our DFT code", "values": {"formation energy": -0.978}, "minus_measured": {"formation energy": -0.152}, "volume_above_measured_percent": 3.1, "magnetic_order": "ferromagnetic, undecided", "vCPU_hours": 11, "longest_run": "Our DFT code, HSE06 relaxation (8 atoms, 250 k-points, spin-polarised, 4 steps): 15 min on 32 vCPUs (Intel Xeon)", "notes_on_the_results": {"notes": ["Its formation energy is from ferromagnetic hcp Gd (space group P6_3/mmc) and fcc Pd (space group Fm-3m, ferromagnetic in the lowest state that our search found in HSE06, unlike the real metal; the moments lower it by about 50 meV per atom)."]}}, {"method": "HSE06+D3", "program": "our DFT code", "values": {"formation energy": -1.042}, "minus_measured": {"formation energy": -0.216}, "volume_above_measured_percent": -3.1, "magnetic_order": "ferromagnetic, undecided", "vCPU_hours": 12, "longest_run": "Our DFT code, HSE06+D3 relaxation (8 atoms, 250 k-points, spin-polarised, 5 steps): 13 min on 32 vCPUs (Intel Xeon)", "notes_on_the_results": {"notes": ["Its formation energy is from ferromagnetic hcp Gd (space group P6_3/mmc) and fcc Pd (space group Fm-3m, ferromagnetic in the lowest state that our search found in HSE06+D3, unlike the real metal; the moments lower it by about 50 meV per atom)."]}}, {"method": "HSEsol", "program": "our DFT code", "values": {"formation energy": -0.996}, "minus_measured": {"formation energy": -0.17}, "volume_above_measured_percent": -0.6, "magnetic_order": "ferromagnetic, undecided", "vCPU_hours": 14, "longest_run": "Our DFT code, HSEsol relaxation (8 atoms, 250 k-points, spin-polarised, 5 steps): 15 min on 32 vCPUs (AMD EPYC)", "notes_on_the_results": {"notes": ["Its formation energy is from ferromagnetic hcp Gd (space group P6_3/mmc) and fcc Pd (space group Fm-3m, ferromagnetic in the lowest state that our search found in HSEsol, unlike the real metal)."]}}, {"method": "PBE0", "program": "our DFT code", "values": {"formation energy": -1.008}, "minus_measured": {"formation energy": -0.182}, "volume_above_measured_percent": 3.2, "magnetic_order": "ferromagnetic, undecided", "vCPU_hours": 12, "longest_run": "Our DFT code, PBE0 single point (8 atoms, 250 k-points, spin-polarised): 11 min on 32 vCPUs (Intel Xeon)", "notes_on_the_results": {"notes": ["Its formation energy is from ferromagnetic hcp Gd (space group P6_3/mmc) and fcc Pd (space group Fm-3m, ferromagnetic in the lowest state that our search found in PBE0, unlike the real metal)."]}}, {"method": "r²SCAN0", "program": "our DFT code", "values": {"formation energy": -1.006}, "minus_measured": {"formation energy": -0.18}, "volume_above_measured_percent": 1.9, "magnetic_order": "ferromagnetic, undecided", "vCPU_hours": 8.0, "longest_run": "Our DFT code, r²SCAN0 relaxation (8 atoms, 250 k-points, spin-polarised, 4 steps): 6.8 min on 32 vCPUs (AMD EPYC)", "notes_on_the_results": {"notes": ["Its formation energy is from hcp Gd (space group P6_3/mmc, antiferromagnetic in the lowest state that our search found in r²SCAN0, unlike the real metal) and fcc Pd (space group Fm-3m, ferromagnetic in the lowest state that our search found in r²SCAN0, unlike the real metal)."]}}, {"method": "r²SCANh", "program": "our DFT code", "values": {"formation energy": -0.914}, "minus_measured": {"formation energy": -0.088}, "volume_above_measured_percent": 2.2, "magnetic_order": "ferromagnetic, undecided", "vCPU_hours": 6.0, "longest_run": "Our DFT code, r²SCANh relaxation (8 atoms, 250 k-points, spin-polarised, 4 steps): 5.0 min on 32 vCPUs (AMD EPYC)", "notes_on_the_results": {"notes": ["Its formation energy is from ferromagnetic hcp Gd (space group P6_3/mmc) and fcc Pd (space group Fm-3m, ferromagnetic in the lowest state that our search found in r²SCANh, unlike the real metal)."]}}], "the RPA": [{"method": "RPA", "program": "VASP 6.6.1", "structure_from": "r²SCAN", "magnetic_order_of_its_ground_state": "antiferromagnetic, undecided", "uncertainty_of_the_calculation": {"formation energy": 0.05}, "notes": ["In our two tests on magnetic alloys the RPA was no surer than r²SCAN: both came within 0.02 eV per atom of CoPt's measured formation enthalpy, and bound FePt about 0.1 too strongly.", "The RPA's orbitals, r²SCAN's and not PBEsol's, were chosen here partly because they matched measured energies and volumes slightly better, in tests that may have included this crystal."], "values": {"formation energy": -0.89}, "minus_measured": {"formation energy": -0.06}}]}, "without_a_value": [{"methods": ["SCAN in VASP"], "why": "Our set-up doesn't run it."}, {"methods": ["revTPSS in VASP"], "why": "Our set-up doesn't run it."}, {"methods": ["MS2 in VASP"], "why": "Our set-up doesn't run it."}, {"methods": ["r²SCAN-L in VASP"], "why": "Our set-up doesn't run it."}, {"methods": ["OFR2 in VASP"], "why": "Our set-up doesn't run it."}, {"methods": ["AFQMC on cohesion, on r²SCAN in our DFT code"], "why": "Our set-up doesn't run it: This set-up of AFQMC has no energy for a free atom of Pd."}, {"methods": ["diffusion Monte Carlo on cohesion, on r²SCAN in our DFT code"], "why": "Our set-up doesn't run it: This tool has no energy for a free atom of Gd."}]}